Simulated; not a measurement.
{"formula": "KBr", "space_group": "Fm-3m", "property": "thermal expansion", "units": {"linear thermal expansion": "10⁻⁶/K"}, "notes": ["The starting structure is a measured one from the Crystallography Open Database, with 2 atoms in the primitive cell.", "A method without structure_from relaxed the crystal itself. Its time sums all of its runs on this crystal, with any search of magnetic orders. A method with structure_from starts from that ground state, whose runs its time leaves out, and so does one with relaxed_again_from, which then relaxes the crystal by its own method. Runs on elements and free atoms, which many crystals share, are mostly left out too. Machines differ, so like runs' times can differ severalfold. K-points are counted before symmetry."], "notes_on_several_methods": [{"methods": "all", "note": "This first-order formula was chosen here over the full quasi-harmonic one because it matched measured expansions better, and this crystal may have been among those compared."}], "measured": [{"quantity": "linear thermal expansion", "value": 38.7, "conditions": "at room temperature", "source": "quoted by Li, Journal of Physical and Chemical Reference Data, 1976"}, {"quantity": "Grüneisen parameter", "value": 1.45, "conditions": "at about 298 K", "source": "quoted by Hofmeister, Materials, 2021"}], "calculated": {"learned potentials": [{"method": "PET-MAD, quasi-harmonic to first order, on a structure that the potential relaxed and DFT didn't, at 300 K", "program": "the learned potential PET-MAD", "relaxed_again_from": "r²SCAN+rVV10", "calculation": "quasi-harmonic phonons in a learned potential", "values": {"linear thermal expansion": 37.5, "Grüneisen parameter": 1.42}, "minus_measured": {"linear thermal expansion": -1.2, "Grüneisen parameter": -0.03}, "vCPU_hours": 0.042, "longest_run": "The learned potential PET-MAD, relaxation, and quasi-harmonic phonons in supercells (2-atom unit cell): 26 s on 4 vCPUs (AMD EPYC)"}, {"method": "PET-OMAD, quasi-harmonic to first order, on a structure that the potential relaxed and DFT didn't, at 300 K", "program": "the learned potential PET-OMAD", "relaxed_again_from": "r²SCAN+rVV10", "calculation": "quasi-harmonic phonons in a learned potential", "values": {"linear thermal expansion": 42.8, "Grüneisen parameter": 1.61}, "minus_measured": {"linear thermal expansion": 4.1, "Grüneisen parameter": 0.16}, "vCPU_hours": 0.036, "longest_run": "The learned potential PET-OMAD, relaxation, and quasi-harmonic phonons in supercells (2-atom unit cell): 24 s on 4 vCPUs (AMD EPYC)"}, {"method": "PET-OMat, quasi-harmonic to first order, on a structure that the potential relaxed and DFT didn't, at 300 K", "program": "the learned potential PET-OMat", "relaxed_again_from": "r²SCAN+rVV10", "calculation": "quasi-harmonic phonons in a learned potential", "values": {"linear thermal expansion": 46.3, "Grüneisen parameter": 1.67}, "minus_measured": {"linear thermal expansion": 7.6, "Grüneisen parameter": 0.22}, "vCPU_hours": 0.038, "longest_run": "The learned potential PET-OMat, relaxation, and quasi-harmonic phonons in supercells (2-atom unit cell): 26 s on 4 vCPUs (AMD EPYC)"}], "GGAs": [{"method": "PBEsol, quasi-harmonic to first order, at 300 K, on the crystal relaxed again in that", "program": "The DFT code; the learned potential PET-OMAD; the learned potential PET-MAD; the learned potential PET-OMat", "relaxed_again_from": "r²SCAN+rVV10", "calculation": "quasi-harmonic phonons", "notes": ["Learned potentials only chose its wavevectors and screened its stability."], "values": {"linear thermal expansion": 40.7, "Grüneisen parameter": 1.58}, "minus_measured": {"linear thermal expansion": 2.0, "Grüneisen parameter": 0.13}, "vCPU_hours": 0.17, "longest_run": "PBEsol single point (8 atoms, 36 k-points): 9 s on 4 vCPUs (Intel Xeon)"}], "meta-GGAs": [{"method": "r²SCAN+rVV10, quasi-harmonic to first order, at 300 K", "program": "The DFT code; the learned potential PET-OMAD; the learned potential PET-MAD; the learned potential PET-OMat", "structure_from": "r²SCAN+rVV10", "calculation": "quasi-harmonic phonons", "notes": ["Learned potentials only chose its wavevectors and screened its stability."], "values": {"linear thermal expansion": 34.1, "Grüneisen parameter": 1.51}, "minus_measured": {"linear thermal expansion": -4.6, "Grüneisen parameter": 0.06}, "vCPU_hours": 6.9, "longest_run": "r²SCAN+rVV10 single point (12 atoms, 3×3×3 k-mesh): 6.9 min on 4 vCPUs (Intel Xeon)"}]}}